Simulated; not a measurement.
{"formula": "GdFeO3", "space_group": "Pnma", "property": "cell", "units": {"volume": "Å³ per atom", "a": "Å", "b": "Å", "c": "Å"}, "notes": ["The measured volume is a single paper's, mostly at room temperature, and other papers' can differ from it by 1 or 2%.", "A calculated cell leaves out zero-point and thermal expansion, unless its method names them.", "The starting structure is a measured one from the Crystallography Open Database, with 20 atoms in the primitive cell.", "The ground states with a U are in r²SCAN+U (U = 2.5 eV on Fe) and PBE+U (U = 3.5 eV on Fe).", "Each ground state has the lowest of a few collinear magnetic orders, which needn't be the real crystal's.", "A method without structure_from relaxed the crystal itself. Its time sums all of its runs on this crystal, with any search of magnetic orders. A method with structure_from starts from that ground state, whose runs its time leaves out, and so does one with relaxed_again_from, which then relaxes the crystal by its own method. Runs on elements and free atoms, which many crystals share, are mostly left out too. Machines differ, so like runs' times can differ severalfold. K-points are counted before symmetry."], "measured": [{"quantity": "volume", "value": 11.5, "conditions": "at an unlisted temperature", "source": "Blasco et al., Journal of Solid State Chemistry 179, 898, 2006; COD 1528359"}, {"quantity": "a", "value": 5.609, "conditions": "at an unlisted temperature", "source": "Blasco et al., Journal of Solid State Chemistry 179, 898, 2006; COD 1528359"}, {"quantity": "b", "value": 7.669, "conditions": "at an unlisted temperature", "source": "Blasco et al., Journal of Solid State Chemistry 179, 898, 2006; COD 1528359"}, {"quantity": "c", "value": 5.349, "conditions": "at an unlisted temperature", "source": "Blasco et al., Journal of Solid State Chemistry 179, 898, 2006; COD 1528359"}], "calculated": {"the local density approximation": [{"method": "LDA", "program": "our DFT code", "notes": ["The ground state's runs didn't search the filling of the open d or f shell, so a state of lower energy, perhaps with a gap, may have been missed."], "values": {"volume": 10.01, "a": 5.382, "b": 7.308, "c": 5.09}, "minus_measured": {"volume": -1.49, "a": -0.227, "b": -0.361, "c": -0.259}, "volume_above_measured_percent": -13.0, "magnetic_order": "ferrimagnetic, undecided", "vCPU_hours": 21, "longest_run": "Our DFT code, LDA relaxation (40 atoms, 96 k-points, spin-polarised, 8 steps): 8.8 min on 16 vCPUs (AMD EPYC)"}], "GGAs": [{"method": "BLYP", "program": "our DFT code", "values": {"volume": 12.1, "a": 5.742, "b": 7.782, "c": 5.413}, "minus_measured": {"volume": 0.6, "a": 0.133, "b": 0.113, "c": 0.064}, "volume_above_measured_percent": 5.1, "magnetic_order": "antiferromagnetic, undecided", "vCPU_hours": 26, "longest_run": "Our DFT code, BLYP relaxation (20 atoms, 180 k-points, spin-polarised, 15 steps): 24 min on 16 vCPUs (AMD EPYC)"}, {"method": "PBE", "program": "our DFT code", "values": {"volume": 11.69, "a": 5.678, "b": 7.693, "c": 5.351}, "minus_measured": {"volume": 0.19, "a": 0.069, "b": 0.024, "c": 0.002}, "volume_above_measured_percent": 1.6, "magnetic_order": "antiferromagnetic, undecided", "vCPU_hours": 9.1, "longest_run": "Our DFT code, PBE relaxation (20 atoms, 90 k-points, spin-polarised, 9 steps): 5.6 min on 16 vCPUs (Intel Xeon)"}, {"method": "PBEsol", "program": "our DFT code", "values": {"volume": 11.2, "a": 5.615, "b": 7.566, "c": 5.27}, "minus_measured": {"volume": -0.3, "a": 0.006, "b": -0.103, "c": -0.079}, "volume_above_measured_percent": -2.7, "magnetic_order": "antiferromagnetic", "vCPU_hours": 25, "longest_run": "Our DFT code, PBEsol relaxation (20 atoms, 200 k-points, spin-polarised, 9 steps): 9.0 min on 16 vCPUs (AMD EPYC)"}, {"method": "revPBE", "program": "our DFT code", "values": {"volume": 11.95, "a": 5.709, "b": 7.765, "c": 5.391}, "minus_measured": {"volume": 0.45, "a": 0.1, "b": 0.096, "c": 0.042}, "volume_above_measured_percent": 3.9, "magnetic_order": "antiferromagnetic, undecided", "vCPU_hours": 9.3, "longest_run": "Our DFT code, revPBE single point, with its SCF unconverged (20 atoms, 72 k-points, spin-polarised, light settings): 4.5 min on 4 vCPUs (AMD EPYC)"}, {"method": "RPBE", "program": "our DFT code", "values": {"volume": 12.05, "a": 5.721, "b": 7.792, "c": 5.406}, "minus_measured": {"volume": 0.55, "a": 0.112, "b": 0.123, "c": 0.057}, "volume_above_measured_percent": 4.7, "magnetic_order": "antiferromagnetic, undecided", "vCPU_hours": 8.9, "longest_run": "Our DFT code, RPBE relaxation (20 atoms, 180 k-points, spin-polarised, 13 steps): 5.6 min on 16 vCPUs (Intel Xeon)"}, {"method": "PBEsol, at 300 K with vibrations, on the crystal relaxed again in that", "program": "Our DFT code; the learned potential PET-OMat", "relaxed_again_from": "r²SCAN+U", "calculation": "quasi-harmonic phonons", "magnetic_order_of_its_ground_state": "antiferromagnetic, undecided", "notes": ["Learned potentials only chose its wavevectors and screened its stability."], "values": {"volume": 11.33}, "details": {"volume": "and 11.20 without them"}, "minus_measured": {"volume": -0.17}, "vCPU_hours": 81, "longest_run": "Our DFT code, PBEsol single point (40 atoms, 128 k-points, spin-polarised): 22 min on 16 vCPUs (Intel Xeon)"}], "GGAs with dispersion forces": [{"method": "BEEF-vdW", "program": "VASP 6.6.1", "values": {"volume": 11.96, "a": 5.703, "b": 7.764, "c": 5.404}, "minus_measured": {"volume": 0.46, "a": 0.094, "b": 0.095, "c": 0.055}, "volume_above_measured_percent": 4.0, "magnetic_order": "antiferromagnetic, undecided"}, {"method": "optB86b-vdW", "program": "VASP 6.6.1", "values": {"volume": 11.44, "a": 5.646, "b": 7.627, "c": 5.312}, "minus_measured": {"volume": -0.06, "a": 0.037, "b": -0.042, "c": -0.037}, "volume_above_measured_percent": -0.6, "magnetic_order": "antiferromagnetic"}, {"method": "optB88-vdW", "program": "VASP 6.6.1", "values": {"volume": 11.57, "a": 5.667, "b": 7.653, "c": 5.335}, "minus_measured": {"volume": 0.07, "a": 0.058, "b": -0.016, "c": -0.014}, "volume_above_measured_percent": 0.6, "magnetic_order": "antiferromagnetic, undecided"}, {"method": "PBE+D3", "program": "our DFT code", "values": {"volume": 11.46, "a": 5.646, "b": 7.635, "c": 5.315}, "minus_measured": {"volume": -0.04, "a": 0.037, "b": -0.034, "c": -0.034}, "volume_above_measured_percent": -0.4, "magnetic_order": "antiferromagnetic, undecided", "vCPU_hours": 37, "longest_run": "Our DFT code, PBE+D3 relaxation (20 atoms, 90 k-points, spin-polarised, 8 steps): 8.1 min on 16 vCPUs (AMD EPYC)"}, {"method": "rev-vdW-DF2", "program": "VASP 6.6.1", "values": {"volume": 11.46, "a": 5.652, "b": 7.629, "c": 5.315}, "minus_measured": {"volume": -0.04, "a": 0.043, "b": -0.04, "c": -0.034}, "volume_above_measured_percent": -0.4, "magnetic_order": "antiferromagnetic, undecided"}, {"method": "revPBE+D3", "program": "our DFT code", "values": {"volume": 11.5, "a": 5.645, "b": 7.653, "c": 5.323}, "minus_measured": {"volume": 0.0, "a": 0.036, "b": -0.016, "c": -0.026}, "volume_above_measured_percent": -0.1, "magnetic_order": "antiferromagnetic, undecided", "vCPU_hours": 17, "longest_run": "Our DFT code, revPBE+D3 relaxation (20 atoms, 200 k-points, spin-polarised, 9 steps): 5.8 min on 16 vCPUs (AMD EPYC)"}, {"method": "rVV10", "program": "VASP 6.6.1", "values": {"volume": 11.81, "a": 5.711, "b": 7.699, "c": 5.374}, "minus_measured": {"volume": 0.31, "a": 0.102, "b": 0.03, "c": 0.025}, "volume_above_measured_percent": 2.7, "magnetic_order": "antiferromagnetic, undecided"}, {"method": "vdW-DF3-opt2", "program": "VASP 6.6.1", "values": {"volume": 11.41, "a": 5.645, "b": 7.616, "c": 5.307}, "minus_measured": {"volume": -0.09, "a": 0.036, "b": -0.053, "c": -0.042}, "volume_above_measured_percent": -0.8, "magnetic_order": "antiferromagnetic"}], "meta-GGAs": [{"method": "LAK", "program": "VASP 6.6.1", "values": {"volume": 11.81, "a": 5.669, "b": 7.731, "c": 5.39}, "minus_measured": {"volume": 0.31, "a": 0.06, "b": 0.062, "c": 0.041}, "volume_above_measured_percent": 2.7, "magnetic_order": "antiferromagnetic, undecided"}, {"method": "r²SCAN", "program": "our DFT code", "values": {"volume": 11.47, "a": 5.617, "b": 7.657, "c": 5.332}, "minus_measured": {"volume": -0.03, "a": 0.008, "b": -0.012, "c": -0.017}, "volume_above_measured_percent": -0.3, "magnetic_order": "antiferromagnetic, undecided", "vCPU_hours": 8.0, "longest_run": "Our DFT code, r²SCAN relaxation (20 atoms, 36 k-points, spin-polarised, 8 steps): 3.0 min on 16 vCPUs (AMD EPYC)"}, {"method": "r²SCAN", "program": "VASP 6.6.1", "values": {"volume": 11.46, "a": 5.615, "b": 7.656, "c": 5.334}, "minus_measured": {"volume": -0.04, "a": 0.006, "b": -0.013, "c": -0.015}, "volume_above_measured_percent": -0.3, "magnetic_order": "antiferromagnetic"}, {"method": "r²SCAN+D3", "program": "our DFT code", "values": {"volume": 11.37, "a": 5.602, "b": 7.634, "c": 5.317}, "minus_measured": {"volume": -0.13, "a": -0.007, "b": -0.035, "c": -0.032}, "volume_above_measured_percent": -1.2, "magnetic_order": "antiferromagnetic, undecided", "vCPU_hours": 8.5, "longest_run": "Our DFT code, r²SCAN+D3 relaxation (20 atoms, 36 k-points, spin-polarised, 6 steps): 2.8 min on 16 vCPUs (Intel Xeon)"}, {"method": "r²SCAN+D4", "program": "our DFT code", "values": {"volume": 11.39, "a": 5.605, "b": 7.64, "c": 5.321}, "minus_measured": {"volume": -0.11, "a": -0.004, "b": -0.029, "c": -0.028}, "volume_above_measured_percent": -1.0, "magnetic_order": "antiferromagnetic, undecided", "vCPU_hours": 10, "longest_run": "Our DFT code, r²SCAN+D4 relaxation (20 atoms, 36 k-points, spin-polarised, 8 steps): 4.3 min on 16 vCPUs (AMD EPYC)"}, {"method": "r²SCAN+rVV10", "program": "our DFT code", "values": {"volume": 11.36, "a": 5.602, "b": 7.632, "c": 5.316}, "minus_measured": {"volume": -0.14, "a": -0.007, "b": -0.037, "c": -0.033}, "volume_above_measured_percent": -1.2, "magnetic_order": "antiferromagnetic, undecided", "vCPU_hours": 9.7, "longest_run": "Our DFT code, r²SCAN+rVV10 single point (20 atoms, 180 k-points, spin-polarised): 2.0 min on 16 vCPUs (AMD EPYC)"}], "functionals with a Hubbard U": [{"method": "PBE+U", "program": "our DFT code", "values": {"volume": 11.84, "a": 5.671, "b": 7.757, "c": 5.385}, "minus_measured": {"volume": 0.34, "a": 0.062, "b": 0.088, "c": 0.036}, "volume_above_measured_percent": 3.0, "magnetic_order": "antiferromagnetic", "vCPU_hours": 9.3, "longest_run": "Our DFT code, PBE+U relaxation (20 atoms, 90 k-points, spin-polarised, 18 steps): 14 min on 16 vCPUs (AMD EPYC)"}, {"method": "r²SCAN+U", "program": "our DFT code", "values": {"volume": 11.54, "a": 5.619, "b": 7.684, "c": 5.348}, "minus_measured": {"volume": 0.04, "a": 0.01, "b": 0.015, "c": -0.001}, "volume_above_measured_percent": 0.4, "magnetic_order": "antiferromagnetic, undecided", "vCPU_hours": 5.9, "longest_run": "Our DFT code, r²SCAN+U relaxation (20 atoms, 180 k-points, spin-polarised, 14 steps): 6.5 min on 16 vCPUs (AMD EPYC)"}, {"method": "r²SCAN+U, at 300 K with vibrations", "program": "Our DFT code; the learned potential PET-OMat", "structure_from": "r²SCAN+U", "calculation": "quasi-harmonic phonons", "magnetic_order_of_its_ground_state": "antiferromagnetic, undecided", "notes": ["Learned potentials only chose its wavevectors and screened its stability."], "values": {"volume": 11.67}, "details": {"volume": "and 11.54 without them"}, "minus_measured": {"volume": 0.17}, "vCPU_hours": 29, "longest_run": "Our DFT code, r²SCAN+U single point (40 atoms, 36 k-points, spin-polarised): 4.2 min on 16 vCPUs (Intel Xeon)"}], "hybrid functionals": [{"method": "B3LYP", "program": "our DFT code", "values": {"volume": 11.81, "a": 5.665, "b": 7.738, "c": 5.389}, "minus_measured": {"volume": 0.31, "a": 0.056, "b": 0.069, "c": 0.04}, "volume_above_measured_percent": 2.7, "magnetic_order": "antiferromagnetic, undecided", "vCPU_hours": 21, "longest_run": "Our DFT code, B3LYP relaxation (20 atoms, 24 k-points, spin-polarised, 6 steps): 18 min on 16 vCPUs (Intel Xeon)"}, {"method": "HSE06", "program": "our DFT code", "values": {"volume": 11.48, "a": 5.607, "b": 7.67, "c": 5.341}, "minus_measured": {"volume": -0.02, "a": -0.002, "b": 0.001, "c": -0.008}, "volume_above_measured_percent": -0.2, "magnetic_order": "antiferromagnetic, undecided", "vCPU_hours": 20, "longest_run": "Our DFT code, HSE06 relaxation (20 atoms, 24 k-points, spin-polarised, 6 steps): 16 min on 16 vCPUs (Intel Xeon)"}, {"method": "HSE06+D3", "program": "our DFT code", "values": {"volume": 11.23, "a": 5.57, "b": 7.608, "c": 5.303}, "minus_measured": {"volume": -0.27, "a": -0.039, "b": -0.061, "c": -0.046}, "volume_above_measured_percent": -2.3, "magnetic_order": "antiferromagnetic, undecided", "vCPU_hours": 18, "longest_run": "Our DFT code, HSE06+D3 relaxation (20 atoms, 24 k-points, spin-polarised, 5 steps): 8.5 min on 16 vCPUs (AMD EPYC)"}, {"method": "HSEsol", "program": "our DFT code", "values": {"volume": 11.19, "a": 5.564, "b": 7.597, "c": 5.295}, "minus_measured": {"volume": -0.31, "a": -0.045, "b": -0.072, "c": -0.054}, "volume_above_measured_percent": -2.7, "magnetic_order": "antiferromagnetic, undecided", "vCPU_hours": 18, "longest_run": "Our DFT code, HSEsol relaxation (20 atoms, 24 k-points, spin-polarised, 7 steps): 14 min on 16 vCPUs (AMD EPYC)"}, {"method": "PBE0", "program": "our DFT code", "values": {"volume": 11.49, "a": 5.609, "b": 7.665, "c": 5.343}, "minus_measured": {"volume": -0.01, "a": 0.0, "b": -0.004, "c": -0.006}, "volume_above_measured_percent": -0.2, "magnetic_order": "antiferromagnetic, undecided", "vCPU_hours": 16, "longest_run": "Our DFT code, PBE0 relaxation (20 atoms, 24 k-points, spin-polarised, 5 steps): 9.0 min on 16 vCPUs (AMD EPYC)"}, {"method": "r²SCAN0", "program": "our DFT code", "values": {"volume": 11.36, "a": 5.579, "b": 7.643, "c": 5.329}, "minus_measured": {"volume": -0.14, "a": -0.03, "b": -0.026, "c": -0.02}, "volume_above_measured_percent": -1.2, "magnetic_order": "antiferromagnetic, undecided", "vCPU_hours": 18, "longest_run": "Our DFT code, r²SCAN0 relaxation (20 atoms, 24 k-points, spin-polarised, 6 steps): 14 min on 16 vCPUs (AMD EPYC)"}, {"method": "r²SCANh", "program": "our DFT code", "values": {"volume": 11.43, "a": 5.601, "b": 7.652, "c": 5.333}, "minus_measured": {"volume": -0.07, "a": -0.008, "b": -0.017, "c": -0.016}, "volume_above_measured_percent": -0.7, "magnetic_order": "antiferromagnetic, undecided", "vCPU_hours": 15, "longest_run": "Our DFT code, r²SCANh relaxation (20 atoms, 24 k-points, spin-polarised, 4 steps): 6.3 min on 16 vCPUs (AMD EPYC)"}]}, "without_a_value": [{"methods": ["vdW-DF-cx in VASP"], "why": "It gave no result. It was stopped before it finished."}, {"methods": ["SCAN in VASP"], "why": "Our set-up doesn't run it."}, {"methods": ["revTPSS in VASP"], "why": "Our set-up doesn't run it."}, {"methods": ["MS2 in VASP"], "why": "Our set-up doesn't run it."}, {"methods": ["OFR2 in VASP"], "why": "Our set-up doesn't run it."}, {"methods": ["r²SCAN-L in VASP"], "why": "Our set-up doesn't run it."}, {"methods": ["AFQMC on the volume"], "why": "Our set-up doesn't run it: AFQMC isn't set up for Gd, for want of an atomic dataset with which its Hartree–Fock and RPA parts are known to be sound."}]}